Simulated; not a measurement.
{"formula": "Cs2Ag2TiS4", "space_group": "P4_2/mcm", "property": "cell", "units": {"volume": "Å³ per atom", "a": "Å", "c": "Å"}, "notes": ["The measured volume is a single paper's, mostly at room temperature, and other papers' can differ from it by 1 or 2%.", "A calculated cell leaves out zero-point and thermal expansion, unless its method names them.", "The starting structure is a measured one from the Crystallography Open Database, with 18 atoms in the primitive cell.", "A method without structure_from relaxed the crystal itself. Its time sums all of its runs on this crystal, with any search of magnetic orders. A method with structure_from starts from that ground state, whose runs its time leaves out, and so does one with relaxed_again_from, which then relaxes the crystal by its own method. Runs on elements and free atoms, which many crystals share, are mostly left out too. Machines differ, so like runs' times can differ severalfold. K-points are counted before symmetry."], "measured": [{"quantity": "volume", "value": 27.35, "conditions": "at 153 K", "source": "Huang and Ibers, Inorganic Chemistry, 2001; COD 4319682"}, {"quantity": "a", "value": 6.024, "conditions": "at 153 K", "source": "Huang and Ibers, Inorganic Chemistry, 2001; COD 4319682"}, {"quantity": "c", "value": 13.566, "conditions": "at 153 K", "source": "Huang and Ibers, Inorganic Chemistry, 2001; COD 4319682"}], "calculated": {"the local density approximation": [{"method": "LDA", "program": "our DFT code", "values": {"volume": 25.24, "a": 5.835, "c": 13.342}, "minus_measured": {"volume": -2.11, "a": -0.189, "c": -0.224}, "volume_above_measured_percent": -7.7, "vCPU_hours": 0.18, "longest_run": "Our DFT code, LDA single point with band energies (18 atoms, 18 k-points, bands at 55 k-points): 30 s on 16 vCPUs (Intel Xeon)"}], "GGAs": [{"method": "AM05", "program": "VASP 6.6.1", "values": {"volume": 27.43, "a": 5.976, "c": 13.822}, "minus_measured": {"volume": 0.08, "a": -0.048, "c": 0.256}, "volume_above_measured_percent": 0.3}, {"method": "BLYP", "program": "our DFT code", "values": {"volume": 31.59, "a": 6.286, "c": 14.388}, "minus_measured": {"volume": 4.24, "a": 0.262, "c": 0.822}, "volume_above_measured_percent": 15.5, "vCPU_hours": 0.06, "longest_run": "Our DFT code, BLYP single point with band energies (18 atoms, 16 k-points, bands at 30 k-points): 13 s on 4 vCPUs (AMD EPYC)"}, {"method": "PBE", "program": "VASP 6.6.1", "values": {"volume": 28.87, "a": 6.097, "c": 13.982}, "minus_measured": {"volume": 1.52, "a": 0.073, "c": 0.416}, "volume_above_measured_percent": 5.6}, {"method": "PBE", "program": "our DFT code", "values": {"volume": 28.92, "a": 6.096, "c": 14.008}, "minus_measured": {"volume": 1.57, "a": 0.072, "c": 0.442}, "volume_above_measured_percent": 5.7, "vCPU_hours": 0.053, "longest_run": "Our DFT code, PBE single point with band energies (18 atoms, 16 k-points, bands at 30 k-points): 12 s on 4 vCPUs (AMD EPYC)"}, {"method": "PBEsol", "program": "our DFT code", "values": {"volume": 26.6, "a": 5.933, "c": 13.601}, "minus_measured": {"volume": -0.75, "a": -0.091, "c": 0.035}, "volume_above_measured_percent": -2.8, "vCPU_hours": 0.052, "longest_run": "Our DFT code, PBEsol single point (18 atoms, 18 k-points, spin-polarised): 11 s on 4 vCPUs (AMD EPYC)"}, {"method": "PBEsol", "program": "VASP 6.6.1", "values": {"volume": 26.6, "a": 5.934, "c": 13.6}, "minus_measured": {"volume": -0.75, "a": -0.09, "c": 0.034}, "volume_above_measured_percent": -2.7}, {"method": "revPBE", "program": "our DFT code", "values": {"volume": 30.78, "a": 6.212, "c": 14.357}, "minus_measured": {"volume": 3.43, "a": 0.188, "c": 0.791}, "volume_above_measured_percent": 12.5, "vCPU_hours": 0.058, "longest_run": "Our DFT code, revPBE single point with band energies (18 atoms, 16 k-points, bands at 30 k-points): 13 s on 4 vCPUs (AMD EPYC)"}, {"method": "RPBE", "program": "our DFT code", "values": {"volume": 31.39, "a": 6.251, "c": 14.459}, "minus_measured": {"volume": 4.04, "a": 0.227, "c": 0.893}, "volume_above_measured_percent": 14.8, "vCPU_hours": 0.06, "longest_run": "Our DFT code, RPBE single point with band energies (18 atoms, 16 k-points, bands at 30 k-points): 13 s on 4 vCPUs (AMD EPYC)"}], "GGAs with dispersion forces": [{"method": "BEEF-vdW", "program": "VASP 6.6.1", "values": {"volume": 29.87, "a": 6.18, "c": 14.075}, "minus_measured": {"volume": 2.52, "a": 0.156, "c": 0.509}, "volume_above_measured_percent": 9.2}, {"method": "optB86b-vdW", "program": "VASP 6.6.1", "values": {"volume": 27.13, "a": 5.993, "c": 13.596}, "minus_measured": {"volume": -0.22, "a": -0.031, "c": 0.03}, "volume_above_measured_percent": -0.8}, {"method": "optB88-vdW", "program": "VASP 6.6.1", "values": {"volume": 27.68, "a": 6.042, "c": 13.649}, "minus_measured": {"volume": 0.33, "a": 0.018, "c": 0.083}, "volume_above_measured_percent": 1.2}, {"method": "PBE+D3", "program": "our DFT code", "values": {"volume": 27.06, "a": 5.978, "c": 13.628}, "minus_measured": {"volume": -0.29, "a": -0.046, "c": 0.062}, "volume_above_measured_percent": -1.1, "vCPU_hours": 0.054, "longest_run": "Our DFT code, PBE+D3 single point (18 atoms, 18 k-points, spin-polarised): 11 s on 4 vCPUs (AMD EPYC)"}, {"method": "rev-vdW-DF2", "program": "VASP 6.6.1", "values": {"volume": 27.28, "a": 6.004, "c": 13.623}, "minus_measured": {"volume": -0.07, "a": -0.02, "c": 0.057}, "volume_above_measured_percent": -0.3}, {"method": "revPBE+D3", "program": "our DFT code", "values": {"volume": 27.04, "a": 5.97, "c": 13.654}, "minus_measured": {"volume": -0.31, "a": -0.054, "c": 0.088}, "volume_above_measured_percent": -1.1, "vCPU_hours": 0.054, "longest_run": "Our DFT code, revPBE+D3 single point (18 atoms, 100 k-points): 11 s on 4 vCPUs (AMD EPYC)"}, {"method": "rVV10", "program": "VASP 6.6.1", "values": {"volume": 27.96, "a": 6.076, "c": 13.63}, "minus_measured": {"volume": 0.61, "a": 0.052, "c": 0.064}, "volume_above_measured_percent": 2.2}, {"method": "vdW-DF-cx", "program": "VASP 6.6.1", "values": {"volume": 26.72, "a": 5.958, "c": 13.547}, "minus_measured": {"volume": -0.63, "a": -0.066, "c": -0.019}, "volume_above_measured_percent": -2.3}, {"method": "vdW-DF2", "program": "VASP 6.6.1", "values": {"volume": 30.74, "a": 6.287, "c": 13.995}, "minus_measured": {"volume": 3.39, "a": 0.263, "c": 0.429}, "volume_above_measured_percent": 12.4}, {"method": "vdW-DF3-opt2", "program": "VASP 6.6.1", "values": {"volume": 26.99, "a": 5.984, "c": 13.566}, "minus_measured": {"volume": -0.36, "a": -0.04, "c": 0.0}, "volume_above_measured_percent": -1.3}], "meta-GGAs": [{"method": "LAK", "program": "VASP 6.6.1", "values": {"volume": 29.45, "a": 6.19, "c": 13.837}, "minus_measured": {"volume": 2.1, "a": 0.166, "c": 0.271}, "volume_above_measured_percent": 7.7}, {"method": "MS2", "program": "VASP 6.6.1", "values": {"volume": 27.88, "a": 6.03, "c": 13.802}, "minus_measured": {"volume": 0.53, "a": 0.006, "c": 0.236}, "volume_above_measured_percent": 2.0}, {"method": "revTPSS", "program": "VASP 6.6.1", "values": {"volume": 27.75, "a": 6.022, "c": 13.771}, "minus_measured": {"volume": 0.4, "a": -0.002, "c": 0.205}, "volume_above_measured_percent": 1.5}, {"method": "r²SCAN", "program": "our DFT code", "values": {"volume": 28.13, "a": 6.058, "c": 13.796}, "minus_measured": {"volume": 0.78, "a": 0.034, "c": 0.23}, "volume_above_measured_percent": 2.8, "vCPU_hours": 0.098, "longest_run": "Our DFT code, r²SCAN single point (18 atoms, 18 k-points, spin-polarised): 14 s on 4 vCPUs (AMD EPYC)"}, {"method": "r²SCAN", "program": "VASP 6.6.1", "values": {"volume": 28.15, "a": 6.06, "c": 13.798}, "minus_measured": {"volume": 0.8, "a": 0.036, "c": 0.232}, "volume_above_measured_percent": 2.9}, {"method": "r²SCAN", "program": "ABINIT 10.8.3", "values": {"volume": 28.31, "a": 6.069, "c": 13.835}, "minus_measured": {"volume": 0.96, "a": 0.045, "c": 0.269}, "volume_above_measured_percent": 3.5}, {"method": "r²SCAN+D3", "program": "our DFT code", "values": {"volume": 27.31, "a": 6.005, "c": 13.631}, "minus_measured": {"volume": -0.04, "a": -0.019, "c": 0.065}, "volume_above_measured_percent": -0.1, "vCPU_hours": 0.092, "longest_run": "Our DFT code, r²SCAN+D3 single point (18 atoms, 72 k-points): 12 s on 4 vCPUs (AMD EPYC)"}, {"method": "r²SCAN+D4", "program": "our DFT code", "values": {"volume": 27.65, "a": 6.026, "c": 13.704}, "minus_measured": {"volume": 0.3, "a": 0.002, "c": 0.138}, "volume_above_measured_percent": 1.1, "vCPU_hours": 0.14, "longest_run": "Our DFT code, r²SCAN+D4 single point with band energies (18 atoms, 18 k-points, bands at 30 k-points): 21 s on 16 vCPUs (Intel Xeon)"}, {"method": "r²SCAN+rVV10", "program": "our DFT code", "values": {"volume": 27.24, "a": 6.005, "c": 13.597}, "minus_measured": {"volume": -0.11, "a": -0.019, "c": 0.031}, "volume_above_measured_percent": -0.4, "vCPU_hours": 0.11, "longest_run": "Our DFT code, r²SCAN+rVV10 single point (18 atoms, 18 k-points, spin-polarised): 15 s on 4 vCPUs (AMD EPYC)"}, {"method": "r²SCAN-L", "program": "VASP 6.6.1", "values": {"volume": 28.16, "a": 6.077, "c": 13.727}, "minus_measured": {"volume": 0.81, "a": 0.053, "c": 0.161}, "volume_above_measured_percent": 3.0}, {"method": "SCAN", "program": "VASP 6.6.1", "values": {"volume": 27.72, "a": 6.026, "c": 13.745}, "minus_measured": {"volume": 0.37, "a": 0.002, "c": 0.179}, "volume_above_measured_percent": 1.4}], "hybrid functionals": [{"method": "B3LYP", "program": "our DFT code", "values": {"volume": 30.78, "a": 6.249, "c": 14.185}, "minus_measured": {"volume": 3.43, "a": 0.225, "c": 0.619}, "volume_above_measured_percent": 12.5, "vCPU_hours": 0.56, "longest_run": "Our DFT code, B3LYP relaxation (18 atoms, 18 k-points, 5 steps): 66 s on 16 vCPUs (AMD EPYC)"}, {"method": "HSE06", "program": "our DFT code", "values": {"volume": 28.65, "a": 6.098, "c": 13.867}, "minus_measured": {"volume": 1.3, "a": 0.074, "c": 0.301}, "volume_above_measured_percent": 4.8, "vCPU_hours": 1.6, "longest_run": "Our DFT code, HSE06 relaxation (18 atoms, 18 k-points, 4 steps): 4.7 min on 16 vCPUs (Intel Xeon)"}, {"method": "HSE06", "program": "VASP 6.6.1", "values": {"volume": 28.74, "a": 6.101, "c": 13.899}, "minus_measured": {"volume": 1.39, "a": 0.077, "c": 0.333}, "volume_above_measured_percent": 5.1}, {"method": "HSE06+D3", "program": "our DFT code", "values": {"volume": 26.25, "a": 5.944, "c": 13.374}, "minus_measured": {"volume": -1.1, "a": -0.08, "c": -0.192}, "volume_above_measured_percent": -4.0, "vCPU_hours": 0.62, "longest_run": "Our DFT code, HSE06+D3 relaxation (18 atoms, 18 k-points, 5 steps): 61 s on 16 vCPUs (Intel Xeon)"}, {"method": "HSEsol", "program": "our DFT code", "values": {"volume": 27.02, "a": 5.975, "c": 13.623}, "minus_measured": {"volume": -0.33, "a": -0.049, "c": 0.057}, "volume_above_measured_percent": -1.2, "vCPU_hours": 2.6, "longest_run": "Our DFT code, HSEsol relaxation (18 atoms, 18 k-points, 4 steps): 7.2 min on 16 vCPUs (Intel Xeon)"}, {"method": "PBE0", "program": "our DFT code", "values": {"volume": 28.58, "a": 6.095, "c": 13.851}, "minus_measured": {"volume": 1.23, "a": 0.071, "c": 0.285}, "volume_above_measured_percent": 4.5, "vCPU_hours": 0.95, "longest_run": "Our DFT code, PBE0 relaxation (18 atoms, 18 k-points, 4 steps): 2.6 min on 16 vCPUs (Intel Xeon)"}, {"method": "r²SCAN0", "program": "our DFT code", "values": {"volume": 28.23, "a": 6.081, "c": 13.741}, "minus_measured": {"volume": 0.88, "a": 0.057, "c": 0.175}, "volume_above_measured_percent": 3.2, "vCPU_hours": 0.56, "longest_run": "Our DFT code, r²SCAN0 relaxation (18 atoms, 18 k-points, 4 steps): 64 s on 16 vCPUs (Intel Xeon)"}, {"method": "r²SCANh", "program": "our DFT code", "values": {"volume": 28.19, "a": 6.069, "c": 13.775}, "minus_measured": {"volume": 0.84, "a": 0.045, "c": 0.209}, "volume_above_measured_percent": 3.1, "vCPU_hours": 0.42, "longest_run": "Our DFT code, r²SCANh relaxation (18 atoms, 18 k-points, 3 steps): 41 s on 16 vCPUs (AMD EPYC)"}]}, "without_a_value": [{"methods": ["OFR2 in VASP"], "why": "Our set-up doesn't run it."}]}